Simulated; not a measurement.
{"formula": "TlInTe2", "space_group": "I4/mcm", "property": "stiffness", "units": {"bulk modulus": "GPa"}, "notes": ["Crystals usually soften as they warm, so a modulus that is measured at room temperature tends to lie below the true one at 0 K.", "The starting structure is a measured one from the Crystallography Open Database, with 8 atoms in the primitive cell.", "A method without structure_from relaxed the crystal itself. Its time sums all of its runs on this crystal, with any search of magnetic orders. A method with structure_from starts from that ground state, whose runs its time leaves out, and so does one with relaxed_again_from, which then relaxes the crystal by its own method. Runs on elements and free atoms, which many crystals share, are mostly left out too. Machines differ, so like runs' times can differ severalfold. K-points are counted before symmetry."], "measured": [{"quantity": "bulk modulus", "value": 19.4, "conditions": "give or take 1.2, fitted with a pressure derivative of 7.30, at 300 K, by x-ray diffraction under pressure, on a thin pellet", "source": "Yesudhas et al., arXiv:2003.09804, 2020"}, {"quantity": "slope of the bulk modulus with pressure", "value": 7.3, "conditions": "fitted with a bulk modulus of 19.4 GPa, at 300 K, by x-ray diffraction under pressure, on a thin pellet", "source": "Yesudhas et al., arXiv:2003.09804, 2020"}], "calculated": {"hybrid functionals": [{"method": "HSE06", "program": "dft", "structure_from": "HSE06", "calculation": "small strains in HSE06", "notes": ["The DFT code strained the relaxed crystal in HSE06. Its stresses are corrected for a coarse k-mesh by runs of r²SCAN."], "values": {"bulk modulus": 20.9}, "minus_measured": {"bulk modulus": 1.5}, "vCPU_hours": 1.6, "longest_run": "HSE06 relaxation in a fixed cell for the elastic constants (8 atoms, 3×3×3 k-mesh, 3 steps): 82 s on 16 vCPUs (AMD EPYC)"}, {"method": "HSE06+D3", "program": "dft", "structure_from": "HSE06+D3", "calculation": "small strains in HSE06", "notes": ["The DFT code strained the relaxed crystal in HSE06+D3. Its stresses are corrected for a coarse k-mesh by runs of r²SCAN+rVV10."], "values": {"bulk modulus": 29.4}, "minus_measured": {"bulk modulus": 10.0}, "vCPU_hours": 2.9, "longest_run": "HSE06+D3 relaxation in a fixed cell for the elastic constants (8 atoms, 32 k-points, 4 steps): 2.4 min on 16 vCPUs (AMD EPYC)"}, {"method": "HSEsol", "program": "dft", "structure_from": "HSEsol", "calculation": "small strains in a hybrid", "notes": ["The DFT code strained the relaxed crystal in HSEsol. Its stresses are corrected for a coarse k-mesh by runs of r²SCAN."], "values": {"bulk modulus": 26.2}, "minus_measured": {"bulk modulus": 6.8}, "vCPU_hours": 3.1, "longest_run": "HSEsol relaxation in a fixed cell for the elastic constants (8 atoms, 32 k-points, 5 steps): 3.6 min on 16 vCPUs (AMD EPYC)"}, {"method": "PBE0", "program": "dft", "structure_from": "PBE0", "calculation": "small strains in a hybrid", "notes": ["The DFT code strained the relaxed crystal in PBE0. Its stresses are corrected for a coarse k-mesh by runs of r²SCAN."], "values": {"bulk modulus": 21.5}, "minus_measured": {"bulk modulus": 2.1}, "vCPU_hours": 2.0, "longest_run": "PBE0 relaxation in a fixed cell for the elastic constants (8 atoms, 3×3×3 k-mesh, 3 steps): 1.7 min on 16 vCPUs (Intel Xeon)"}, {"method": "r²SCAN0", "program": "dft", "structure_from": "r²SCAN0", "calculation": "small strains in a hybrid", "notes": ["The DFT code strained the relaxed crystal in r²SCAN0. Its stresses are corrected for a coarse k-mesh by runs of r²SCAN."], "values": {"bulk modulus": 23.9}, "minus_measured": {"bulk modulus": 4.5}, "vCPU_hours": 3.0, "longest_run": "r²SCAN0 relaxation in a fixed cell for the elastic constants (8 atoms, 3×3×3 k-mesh, 2 steps): 4.0 min on 16 vCPUs (Intel Xeon)"}, {"method": "r²SCANh", "program": "dft", "structure_from": "r²SCANh", "calculation": "small strains in a hybrid", "notes": ["The DFT code strained the relaxed crystal in r²SCANh. Its stresses are corrected for a coarse k-mesh by runs of r²SCAN."], "values": {"bulk modulus": 23.5}, "minus_measured": {"bulk modulus": 4.1}, "vCPU_hours": 1.7, "longest_run": "r²SCANh relaxation in a fixed cell for the elastic constants (8 atoms, 3×3×3 k-mesh, 2 steps): 91 s on 16 vCPUs (AMD EPYC)"}]}, "without_a_value": [{"methods": ["small strains in a hybrid, on B3LYP"], "why": "It ran, and gave no value of this that we count. Its report says: There are no elastic constants in B3LYP. The strained cells are first relaxed in r²SCAN, from B3LYP's structure. There a strain of about 1% moves atoms by up to 0.43 Å, too far for the stresses to be taken as linear in it, and one cell gains 3 meV per atom by that. So in that functional, and at that lattice, the crystal is very soft along that motion, or unstable."}]}